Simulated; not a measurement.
{"formula": "Ta4AlC3", "space_group": "P6_3/mmc", "property": "cell", "units": {"volume": "Å³ per atom", "a": "Å", "c": "Å"}, "notes": ["The measured volume is a single paper's, mostly at room temperature, and other papers' can differ from it by 1 or 2%.", "A calculated cell leaves out zero-point and thermal expansion, unless its method names them.", "The starting structure is a measured one from the Crystallography Open Database, with 16 atoms in the primitive cell.", "Two forms have this group. This is α, of the Ti₄AlN₃ type, and β is calculated apart.", "A method without structure_from relaxed the crystal itself. Its time sums all of its runs on this crystal, with any search of magnetic orders. A method with structure_from starts from that ground state, whose runs its time leaves out, and so does one with relaxed_again_from, which then relaxes the crystal by its own method. Runs on elements and free atoms, which many crystals share, are mostly left out too. Machines differ, so like runs' times can differ severalfold. K-points are counted before symmetry."], "measured": [{"quantity": "volume", "value": 12.64, "conditions": "at an unlisted temperature", "source": "Etzkorn et al., Inorganic Chemistry, 2007; COD 4307746"}, {"quantity": "a", "value": 3.112, "conditions": "at an unlisted temperature", "source": "Etzkorn et al., Inorganic Chemistry, 2007; COD 4307746"}, {"quantity": "c", "value": 24.111, "conditions": "at an unlisted temperature", "source": "Etzkorn et al., Inorganic Chemistry, 2007; COD 4307746"}], "calculated": {"the local density approximation": [{"method": "LDA", "program": "our DFT code", "values": {"volume": 12.37, "a": 3.093, "c": 23.885}, "minus_measured": {"volume": -0.27, "a": -0.019, "c": -0.226}, "volume_above_measured_percent": -2.1, "vCPU_hours": 0.19, "longest_run": "Our DFT code, LDA single point (16 atoms, 242 k-points, spin-polarised, light settings): 28 s on 4 vCPUs (Intel Xeon)"}], "GGAs": [{"method": "AM05", "program": "VASP 6.6.1", "values": {"volume": 12.56, "a": 3.103, "c": 24.088}, "minus_measured": {"volume": -0.08, "a": -0.009, "c": -0.023}, "volume_above_measured_percent": -0.7}, {"method": "BLYP", "program": "our DFT code", "values": {"volume": 13.32, "a": 3.178, "c": 24.38}, "minus_measured": {"volume": 0.68, "a": 0.066, "c": 0.269}, "volume_above_measured_percent": 5.4, "vCPU_hours": 0.17, "longest_run": "Our DFT code, BLYP single point (16 atoms, 242 k-points, spin-polarised, light settings): 20 s on 4 vCPUs (AMD EPYC)"}, {"method": "PBE", "program": "our DFT code", "values": {"volume": 12.92, "a": 3.138, "c": 24.243}, "minus_measured": {"volume": 0.28, "a": 0.026, "c": 0.132}, "volume_above_measured_percent": 2.2, "vCPU_hours": 0.14, "longest_run": "Our DFT code, PBE single point (16 atoms, 242 k-points, spin-polarised, light settings): 14 s on 4 vCPUs (AMD EPYC)"}, {"method": "PBEsol", "program": "our DFT code", "values": {"volume": 12.61, "a": 3.111, "c": 24.066}, "minus_measured": {"volume": -0.03, "a": -0.001, "c": -0.045}, "volume_above_measured_percent": -0.2, "vCPU_hours": 0.2, "longest_run": "Our DFT code, PBEsol relaxation (16 atoms, 288 k-points, 7 steps): 23 s on 16 vCPUs (Intel Xeon)"}, {"method": "revPBE", "program": "our DFT code", "values": {"volume": 13.05, "a": 3.148, "c": 24.337}, "minus_measured": {"volume": 0.41, "a": 0.036, "c": 0.226}, "volume_above_measured_percent": 3.3, "vCPU_hours": 0.14, "longest_run": "Our DFT code, revPBE single point (16 atoms, 242 k-points, spin-polarised, light settings): 18 s on 4 vCPUs (Intel Xeon)"}, {"method": "RPBE", "program": "our DFT code", "values": {"volume": 13.1, "a": 3.152, "c": 24.369}, "minus_measured": {"volume": 0.46, "a": 0.04, "c": 0.258}, "volume_above_measured_percent": 3.7, "vCPU_hours": 0.15, "longest_run": "Our DFT code, RPBE single point (16 atoms, 242 k-points, spin-polarised, light settings): 30 s on 4 vCPUs (Intel Xeon)"}, {"method": "PBEsol, at 300 K with vibrations, on the crystal relaxed again in that", "program": "Our DFT code; the learned potential PET-OMAD; the learned potential PET-MAD; the learned potential PET-OMat", "relaxed_again_from": "r²SCAN", "calculation": "quasi-harmonic phonons", "notes": ["Learned potentials only chose its wavevectors and screened its stability."], "values": {"volume": 12.7}, "details": {"volume": "and 12.61 without them"}, "minus_measured": {"volume": 0.06}, "vCPU_hours": 13, "longest_run": "Our DFT code, PBEsol single point (64 atoms, 121 k-points): 5.0 min on 16 vCPUs (Intel Xeon)"}], "GGAs with dispersion forces": [{"method": "BEEF-vdW", "program": "VASP 6.6.1", "values": {"volume": 12.91, "a": 3.135, "c": 24.262}, "minus_measured": {"volume": 0.27, "a": 0.023, "c": 0.151}, "volume_above_measured_percent": 2.1}, {"method": "optB86b-vdW", "program": "VASP 6.6.1", "values": {"volume": 12.78, "a": 3.125, "c": 24.171}, "minus_measured": {"volume": 0.14, "a": 0.013, "c": 0.06}, "volume_above_measured_percent": 1.1}, {"method": "optB88-vdW", "program": "VASP 6.6.1", "values": {"volume": 12.92, "a": 3.14, "c": 24.205}, "minus_measured": {"volume": 0.28, "a": 0.028, "c": 0.094}, "volume_above_measured_percent": 2.2}, {"method": "PBE+D3", "program": "our DFT code", "values": {"volume": 12.61, "a": 3.114, "c": 24.02}, "minus_measured": {"volume": -0.03, "a": 0.002, "c": -0.091}, "volume_above_measured_percent": -0.3, "vCPU_hours": 0.14, "longest_run": "Our DFT code, PBE+D3 single point (16 atoms, 242 k-points, spin-polarised, light settings): 15 s on 4 vCPUs (Intel Xeon)"}, {"method": "rev-vdW-DF2", "program": "VASP 6.6.1", "values": {"volume": 12.78, "a": 3.126, "c": 24.17}, "minus_measured": {"volume": 0.14, "a": 0.014, "c": 0.059}, "volume_above_measured_percent": 1.1}, {"method": "revPBE+D3", "program": "our DFT code", "values": {"volume": 12.47, "a": 3.103, "c": 23.93}, "minus_measured": {"volume": -0.17, "a": -0.009, "c": -0.181}, "volume_above_measured_percent": -1.3, "vCPU_hours": 0.17, "longest_run": "Our DFT code, revPBE+D3 relaxation (16 atoms, 288 k-points, 6 steps): 19 s on 16 vCPUs (Intel Xeon)"}, {"method": "rVV10", "program": "VASP 6.6.1", "values": {"volume": 13.13, "a": 3.156, "c": 24.352}, "minus_measured": {"volume": 0.49, "a": 0.044, "c": 0.241}, "volume_above_measured_percent": 3.9}, {"method": "vdW-DF-cx", "program": "VASP 6.6.1", "values": {"volume": 12.68, "a": 3.116, "c": 24.136}, "minus_measured": {"volume": 0.04, "a": 0.004, "c": 0.025}, "volume_above_measured_percent": 0.4}, {"method": "vdW-DF2", "program": "VASP 6.6.1", "values": {"volume": 13.55, "a": 3.194, "c": 24.525}, "minus_measured": {"volume": 0.91, "a": 0.082, "c": 0.414}, "volume_above_measured_percent": 7.2}, {"method": "vdW-DF3-opt2", "program": "VASP 6.6.1", "values": {"volume": 12.76, "a": 3.125, "c": 24.145}, "minus_measured": {"volume": 0.12, "a": 0.013, "c": 0.034}, "volume_above_measured_percent": 1.0}], "meta-GGAs": [{"method": "LAK", "program": "VASP 6.6.1", "values": {"volume": 12.99, "a": 3.141, "c": 24.324}, "minus_measured": {"volume": 0.35, "a": 0.029, "c": 0.213}, "volume_above_measured_percent": 2.7}, {"method": "MS2", "program": "VASP 6.6.1", "values": {"volume": 12.62, "a": 3.112, "c": 24.079}, "minus_measured": {"volume": -0.02, "a": 0.0, "c": -0.032}, "volume_above_measured_percent": -0.1}, {"method": "OFR2", "program": "VASP 6.6.1", "values": {"volume": 12.7, "a": 3.12, "c": 24.107}, "minus_measured": {"volume": 0.06, "a": 0.008, "c": -0.004}, "volume_above_measured_percent": 0.5}, {"method": "revTPSS", "program": "VASP 6.6.1", "values": {"volume": 12.65, "a": 3.112, "c": 24.129}, "minus_measured": {"volume": 0.01, "a": 0.0, "c": 0.018}, "volume_above_measured_percent": 0.1}, {"method": "r²SCAN", "program": "our DFT code", "values": {"volume": 12.78, "a": 3.125, "c": 24.168}, "minus_measured": {"volume": 0.14, "a": 0.013, "c": 0.057}, "volume_above_measured_percent": 1.1, "vCPU_hours": 0.41, "longest_run": "Our DFT code, r²SCAN single point (16 atoms, 242 k-points, spin-polarised, light settings): 54 s on 4 vCPUs (AMD EPYC)"}, {"method": "r²SCAN", "program": "VASP 6.6.1", "values": {"volume": 12.77, "a": 3.124, "c": 24.175}, "minus_measured": {"volume": 0.13, "a": 0.012, "c": 0.064}, "volume_above_measured_percent": 1.0}, {"method": "r²SCAN+D3", "program": "our DFT code", "values": {"volume": 12.64, "a": 3.115, "c": 24.066}, "minus_measured": {"volume": 0.0, "a": 0.003, "c": -0.045}, "volume_above_measured_percent": 0.0, "vCPU_hours": 0.29, "longest_run": "Our DFT code, r²SCAN+D3 single point (16 atoms, 242 k-points, spin-polarised, light settings): 33 s on 4 vCPUs (AMD EPYC)"}, {"method": "r²SCAN+D4", "program": "our DFT code", "values": {"volume": 12.72, "a": 3.121, "c": 24.125}, "minus_measured": {"volume": 0.08, "a": 0.009, "c": 0.014}, "volume_above_measured_percent": 0.6, "vCPU_hours": 0.34, "longest_run": "Our DFT code, r²SCAN+D4 relaxation (16 atoms, 288 k-points, 8 steps): 35 s on 16 vCPUs (Intel Xeon)"}, {"method": "r²SCAN+rVV10", "program": "our DFT code", "values": {"volume": 12.7, "a": 3.119, "c": 24.125}, "minus_measured": {"volume": 0.06, "a": 0.007, "c": 0.014}, "volume_above_measured_percent": 0.5, "vCPU_hours": 0.43, "longest_run": "Our DFT code, r²SCAN+rVV10 relaxation (16 atoms, 288 k-points, 6 steps): 32 s on 16 vCPUs (Intel Xeon)"}, {"method": "r²SCAN-L", "program": "VASP 6.6.1", "values": {"volume": 12.87, "a": 3.135, "c": 24.182}, "minus_measured": {"volume": 0.23, "a": 0.023, "c": 0.071}, "volume_above_measured_percent": 1.8}, {"method": "SCAN", "program": "VASP 6.6.1", "values": {"volume": 12.6, "a": 3.11, "c": 24.072}, "minus_measured": {"volume": -0.04, "a": -0.002, "c": -0.039}, "volume_above_measured_percent": -0.3}, {"method": "r²SCAN, at 300 K with vibrations", "program": "Our DFT code; the learned potential PET-OMAD; the learned potential PET-MAD; the learned potential PET-OMat", "structure_from": "r²SCAN", "calculation": "quasi-harmonic phonons", "notes": ["Learned potentials only chose its wavevectors and screened its stability."], "values": {"volume": 12.88}, "details": {"volume": "and 12.78 without them"}, "minus_measured": {"volume": 0.24}, "vCPU_hours": 25, "longest_run": "Our DFT code, r²SCAN single point (64 atoms, 121 k-points): 7.7 min on 16 vCPUs (Intel Xeon)"}], "hybrid functionals": [{"method": "B3LYP", "program": "our DFT code", "values": {"volume": 13.03, "a": 3.153, "c": 24.219}, "minus_measured": {"volume": 0.39, "a": 0.041, "c": 0.108}, "volume_above_measured_percent": 3.1, "vCPU_hours": 2.6, "longest_run": "Our DFT code, B3LYP relaxation (16 atoms, 64 k-points, 6 steps): 3.9 min on 16 vCPUs (Intel Xeon)"}, {"method": "HSE06", "program": "our DFT code", "values": {"volume": 12.7, "a": 3.119, "c": 24.118}, "minus_measured": {"volume": 0.06, "a": 0.007, "c": 0.007}, "volume_above_measured_percent": 0.5, "vCPU_hours": 1.8, "longest_run": "Our DFT code, HSE06 relaxation (16 atoms, 64 k-points, 5 steps): 2.6 min on 16 vCPUs (Intel Xeon)"}, {"method": "HSE06+D3", "program": "our DFT code", "values": {"volume": 12.29, "a": 3.088, "c": 23.817}, "minus_measured": {"volume": -0.35, "a": -0.024, "c": -0.294}, "volume_above_measured_percent": -2.7, "vCPU_hours": 1.7, "longest_run": "Our DFT code, HSE06+D3 relaxation (16 atoms, 64 k-points, 7 steps): 3.0 min on 16 vCPUs (AMD EPYC)"}, {"method": "HSEsol", "program": "our DFT code", "values": {"volume": 12.5, "a": 3.103, "c": 23.988}, "minus_measured": {"volume": -0.14, "a": -0.009, "c": -0.123}, "volume_above_measured_percent": -1.1, "vCPU_hours": 1.9, "longest_run": "Our DFT code, HSEsol single point (16 atoms, 64 k-points, spin-polarised): 2.0 min on 16 vCPUs (AMD EPYC)"}, {"method": "PBE0", "program": "our DFT code", "values": {"volume": 12.69, "a": 3.12, "c": 24.09}, "minus_measured": {"volume": 0.05, "a": 0.008, "c": -0.021}, "volume_above_measured_percent": 0.4, "vCPU_hours": 1.7, "longest_run": "Our DFT code, PBE0 relaxation (16 atoms, 64 k-points, 6 steps): 1.8 min on 16 vCPUs (AMD EPYC)"}, {"method": "r²SCAN0", "program": "our DFT code", "values": {"volume": 12.62, "a": 3.114, "c": 24.051}, "minus_measured": {"volume": -0.02, "a": 0.002, "c": -0.06}, "volume_above_measured_percent": -0.1, "vCPU_hours": 3.8, "longest_run": "Our DFT code, r²SCAN0 single point (16 atoms, 64 k-points, spin-polarised): 4.2 min on 16 vCPUs (AMD EPYC)"}, {"method": "r²SCANh", "program": "our DFT code", "values": {"volume": 12.72, "a": 3.121, "c": 24.11}, "minus_measured": {"volume": 0.08, "a": 0.009, "c": -0.001}, "volume_above_measured_percent": 0.6, "vCPU_hours": 1.7, "longest_run": "Our DFT code, r²SCANh single point (16 atoms, 64 k-points, spin-polarised): 2.0 min on 16 vCPUs (AMD EPYC)"}]}, "without_a_value": [{"methods": ["AFQMC on the volume, on r²SCAN in our DFT code"], "why": "Our set-up doesn't run it: AFQMC isn't set up for Ta, for want of an atomic dataset with which its Hartree–Fock and RPA parts are known to be sound."}]}